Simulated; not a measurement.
{"formula": "RbTiO(PO4)", "space_group": "Pna2_1", "property": "cell", "units": {"volume": "Å³ per atom", "a": "Å", "b": "Å", "c": "Å"}, "notes": ["The measured volume is a single paper's, mostly at room temperature, and other papers' can differ from it by 1 or 2%.", "A calculated cell leaves out zero-point and thermal expansion, unless its method names them.", "The starting structure is a measured one from the Crystallography Open Database, with 64 atoms in the primitive cell.", "A method without structure_from relaxed the crystal itself. Its time sums all of its runs on this crystal, with any search of magnetic orders. A method with structure_from starts from that ground state, whose runs its time leaves out, and so does one with relaxed_again_from, which then relaxes the crystal by its own method. Runs on elements and free atoms, which many crystals share, are mostly left out too. Machines differ, so like runs' times can differ severalfold. K-points are counted before symmetry."], "measured": [{"quantity": "volume", "value": 13.91, "conditions": "at 293 K", "source": "Norberg et al., Acta Crystallographica B, 2003; COD 2103975"}, {"quantity": "a", "value": 12.963, "conditions": "at 293 K", "source": "Norberg et al., Acta Crystallographica B, 2003; COD 2103975"}, {"quantity": "b", "value": 6.503, "conditions": "at 293 K", "source": "Norberg et al., Acta Crystallographica B, 2003; COD 2103975"}, {"quantity": "c", "value": 10.561, "conditions": "at 293 K", "source": "Norberg et al., Acta Crystallographica B, 2003; COD 2103975"}], "calculated": {"the local density approximation": [{"method": "LDA", "program": "our DFT code", "values": {"volume": 13.43, "a": 12.794, "b": 6.418, "c": 10.467}, "minus_measured": {"volume": -0.48, "a": -0.169, "b": -0.085, "c": -0.094}, "volume_above_measured_percent": -3.5, "vCPU_hours": 1.1, "longest_run": "Our DFT code, LDA single point with band energies (64 atoms, 12 k-points, bands at 30 k-points): 76 s on 16 vCPUs (AMD EPYC)"}], "GGAs": [{"method": "AM05", "program": "VASP 6.6.1", "values": {"volume": 14.08, "a": 13.016, "b": 6.535, "c": 10.59}, "minus_measured": {"volume": 0.17, "a": 0.053, "b": 0.032, "c": 0.029}, "volume_above_measured_percent": 1.2}, {"method": "BLYP", "program": "our DFT code", "values": {"volume": 14.83, "a": 13.263, "b": 6.653, "c": 10.756}, "minus_measured": {"volume": 0.92, "a": 0.3, "b": 0.15, "c": 0.195}, "volume_above_measured_percent": 6.6, "vCPU_hours": 1.2, "longest_run": "Our DFT code, BLYP single point with band energies (64 atoms, 12 k-points, bands at 40 k-points): 85 s on 16 vCPUs (AMD EPYC)"}, {"method": "PBE", "program": "our DFT code", "values": {"volume": 14.44, "a": 13.136, "b": 6.594, "c": 10.671}, "minus_measured": {"volume": 0.53, "a": 0.173, "b": 0.091, "c": 0.11}, "volume_above_measured_percent": 3.8, "vCPU_hours": 1.2, "longest_run": "Our DFT code, PBE single point with band energies (64 atoms, 12 k-points, bands at 29 k-points): 60 s on 16 vCPUs (AMD EPYC)"}, {"method": "PBEsol", "program": "our DFT code", "values": {"volume": 13.92, "a": 12.958, "b": 6.505, "c": 10.568}, "minus_measured": {"volume": 0.01, "a": -0.005, "b": 0.002, "c": 0.007}, "volume_above_measured_percent": 0.1, "vCPU_hours": 0.99, "longest_run": "Our DFT code, PBEsol single point with band energies (64 atoms, 12 k-points, bands at 25 k-points): 41 s on 16 vCPUs (Intel Xeon)"}, {"method": "revPBE", "program": "our DFT code", "values": {"volume": 14.87, "a": 13.276, "b": 6.665, "c": 10.752}, "minus_measured": {"volume": 0.96, "a": 0.313, "b": 0.162, "c": 0.191}, "volume_above_measured_percent": 6.9, "vCPU_hours": 1.1, "longest_run": "Our DFT code, revPBE single point with band energies (64 atoms, 12 k-points, bands at 40 k-points): 80 s on 16 vCPUs (AMD EPYC)"}, {"method": "RPBE", "program": "our DFT code", "values": {"volume": 15.0, "a": 13.32, "b": 6.687, "c": 10.777}, "minus_measured": {"volume": 1.09, "a": 0.357, "b": 0.184, "c": 0.216}, "volume_above_measured_percent": 7.8, "vCPU_hours": 1.2, "longest_run": "Our DFT code, RPBE single point with band energies (64 atoms, 12 k-points, bands at 40 k-points): 79 s on 16 vCPUs (AMD EPYC)"}], "GGAs with dispersion forces": [{"method": "BEEF-vdW", "program": "VASP 6.6.1", "values": {"volume": 14.54, "a": 13.175, "b": 6.622, "c": 10.663}, "minus_measured": {"volume": 0.63, "a": 0.212, "b": 0.119, "c": 0.102}, "volume_above_measured_percent": 4.5}, {"method": "optB86b-vdW", "program": "VASP 6.6.1", "values": {"volume": 14.01, "a": 12.994, "b": 6.531, "c": 10.563}, "minus_measured": {"volume": 0.1, "a": 0.031, "b": 0.028, "c": 0.002}, "volume_above_measured_percent": 0.7}, {"method": "optB88-vdW", "program": "VASP 6.6.1", "values": {"volume": 14.09, "a": 13.024, "b": 6.545, "c": 10.577}, "minus_measured": {"volume": 0.18, "a": 0.061, "b": 0.042, "c": 0.016}, "volume_above_measured_percent": 1.3}, {"method": "PBE+D3", "program": "our DFT code", "values": {"volume": 14.08, "a": 13.021, "b": 6.542, "c": 10.58}, "minus_measured": {"volume": 0.17, "a": 0.058, "b": 0.039, "c": 0.019}, "volume_above_measured_percent": 1.2, "vCPU_hours": 0.85, "longest_run": "Our DFT code, PBE+D3 single point with band energies (64 atoms, 12 k-points, bands at 39 k-points): 48 s on 16 vCPUs (Intel Xeon)"}, {"method": "rev-vdW-DF2", "program": "VASP 6.6.1", "values": {"volume": 14.05, "a": 13.007, "b": 6.535, "c": 10.576}, "minus_measured": {"volume": 0.14, "a": 0.044, "b": 0.032, "c": 0.015}, "volume_above_measured_percent": 1.0}, {"method": "revPBE+D3", "program": "our DFT code", "values": {"volume": 14.14, "a": 13.047, "b": 6.565, "c": 10.566}, "minus_measured": {"volume": 0.23, "a": 0.084, "b": 0.062, "c": 0.005}, "volume_above_measured_percent": 1.7, "vCPU_hours": 1.0, "longest_run": "Our DFT code, revPBE+D3 single point with band energies (64 atoms, 12 k-points, bands at 39 k-points): 57 s on 16 vCPUs (Intel Xeon)"}, {"method": "rVV10", "program": "VASP 6.6.1", "values": {"volume": 14.28, "a": 13.082, "b": 6.571, "c": 10.63}, "minus_measured": {"volume": 0.37, "a": 0.119, "b": 0.068, "c": 0.069}, "volume_above_measured_percent": 2.6}, {"method": "vdW-DF-cx", "program": "VASP 6.6.1", "values": {"volume": 13.95, "a": 12.975, "b": 6.522, "c": 10.551}, "minus_measured": {"volume": 0.04, "a": 0.012, "b": 0.019, "c": -0.01}, "volume_above_measured_percent": 0.3}, {"method": "vdW-DF3-opt2", "program": "VASP 6.6.1", "values": {"volume": 13.96, "a": 12.979, "b": 6.52, "c": 10.56}, "minus_measured": {"volume": 0.05, "a": 0.016, "b": 0.017, "c": -0.001}, "volume_above_measured_percent": 0.4}], "meta-GGAs": [{"method": "LAK", "program": "VASP 6.6.1", "values": {"volume": 14.05, "a": 13.012, "b": 6.534, "c": 10.577}, "minus_measured": {"volume": 0.14, "a": 0.049, "b": 0.031, "c": 0.016}, "volume_above_measured_percent": 1.0}, {"method": "MS2", "program": "VASP 6.6.1", "values": {"volume": 13.92, "a": 12.971, "b": 6.513, "c": 10.547}, "minus_measured": {"volume": 0.01, "a": 0.008, "b": 0.01, "c": -0.014}, "volume_above_measured_percent": 0.1}, {"method": "revTPSS", "program": "VASP 6.6.1", "values": {"volume": 14.17, "a": 13.046, "b": 6.548, "c": 10.618}, "minus_measured": {"volume": 0.26, "a": 0.083, "b": 0.045, "c": 0.057}, "volume_above_measured_percent": 1.9}, {"method": "r²SCAN", "program": "our DFT code", "values": {"volume": 13.96, "a": 12.981, "b": 6.525, "c": 10.551}, "minus_measured": {"volume": 0.05, "a": 0.018, "b": 0.022, "c": -0.01}, "volume_above_measured_percent": 0.4, "vCPU_hours": 1.1, "longest_run": "Our DFT code, r²SCAN single point with band energies (64 atoms, 12 k-points, bands at 25 k-points): 64 s on 16 vCPUs (AMD EPYC)"}, {"method": "r²SCAN", "program": "VASP 6.6.1", "values": {"volume": 13.95, "a": 12.976, "b": 6.524, "c": 10.545}, "minus_measured": {"volume": 0.04, "a": 0.013, "b": 0.021, "c": -0.016}, "volume_above_measured_percent": 0.3}, {"method": "r²SCAN+D3", "program": "our DFT code", "values": {"volume": 13.81, "a": 12.928, "b": 6.5, "c": 10.515}, "minus_measured": {"volume": -0.1, "a": -0.035, "b": -0.003, "c": -0.046}, "volume_above_measured_percent": -0.8, "vCPU_hours": 1.4, "longest_run": "Our DFT code, r²SCAN+D3 single point with band energies (64 atoms, 12 k-points, bands at 30 k-points): 2.0 min on 16 vCPUs (Intel Xeon)"}, {"method": "r²SCAN+D4", "program": "our DFT code", "values": {"volume": 13.85, "a": 12.944, "b": 6.507, "c": 10.524}, "minus_measured": {"volume": -0.06, "a": -0.019, "b": 0.004, "c": -0.037}, "volume_above_measured_percent": -0.4, "vCPU_hours": 1.3, "longest_run": "Our DFT code, r²SCAN+D4 single point with band energies (64 atoms, 12 k-points, bands at 30 k-points): 1.8 min on 16 vCPUs (Intel Xeon)"}, {"method": "r²SCAN+rVV10", "program": "our DFT code", "values": {"volume": 13.79, "a": 12.924, "b": 6.498, "c": 10.512}, "minus_measured": {"volume": -0.12, "a": -0.039, "b": -0.005, "c": -0.049}, "volume_above_measured_percent": -0.8, "vCPU_hours": 1.1, "longest_run": "Our DFT code, r²SCAN+rVV10 single point with band energies (64 atoms, 12 k-points, bands at 39 k-points): 59 s on 16 vCPUs (Intel Xeon)"}], "hybrid functionals": [{"method": "B3LYP", "program": "our DFT code", "values": {"volume": 14.31, "a": 13.099, "b": 6.574, "c": 10.633}, "minus_measured": {"volume": 0.4, "a": 0.136, "b": 0.071, "c": 0.072}, "volume_above_measured_percent": 2.8, "vCPU_hours": 3.5, "longest_run": "Our DFT code, B3LYP relaxation (64 atoms, 4 k-points, 7 steps): 4.3 min on 16 vCPUs (Intel Xeon)"}, {"method": "HSE06", "program": "our DFT code", "values": {"volume": 13.97, "a": 12.99, "b": 6.524, "c": 10.548}, "minus_measured": {"volume": 0.06, "a": 0.027, "b": 0.021, "c": -0.013}, "volume_above_measured_percent": 0.4, "vCPU_hours": 3.0, "longest_run": "Our DFT code, HSE06 relaxation (64 atoms, 4 k-points, 7 steps): 2.5 min on 16 vCPUs (Intel Xeon)"}, {"method": "HSE06+D3", "program": "our DFT code", "values": {"volume": 13.57, "a": 12.858, "b": 6.462, "c": 10.453}, "minus_measured": {"volume": -0.34, "a": -0.105, "b": -0.041, "c": -0.108}, "volume_above_measured_percent": -2.5, "vCPU_hours": 2.3, "longest_run": "Our DFT code, HSE06+D3 relaxation (64 atoms, 4 k-points, 6 steps): 2.3 min on 16 vCPUs (AMD EPYC)"}, {"method": "HSEsol", "program": "our DFT code", "values": {"volume": 13.61, "a": 12.868, "b": 6.461, "c": 10.477}, "minus_measured": {"volume": -0.3, "a": -0.095, "b": -0.042, "c": -0.084}, "volume_above_measured_percent": -2.2, "vCPU_hours": 13, "longest_run": "Our DFT code, HSEsol relaxation (64 atoms, 4 k-points, 10 steps): 38 min on 16 vCPUs (Intel Xeon)"}, {"method": "PBE0", "program": "our DFT code", "values": {"volume": 13.95, "a": 12.985, "b": 6.52, "c": 10.547}, "minus_measured": {"volume": 0.04, "a": 0.022, "b": 0.017, "c": -0.014}, "volume_above_measured_percent": 0.3, "vCPU_hours": 2.7, "longest_run": "Our DFT code, PBE0 relaxation (64 atoms, 4 k-points, 6 steps): 1.7 min on 16 vCPUs (AMD EPYC)"}, {"method": "r²SCAN0", "program": "our DFT code", "values": {"volume": 13.69, "a": 12.898, "b": 6.483, "c": 10.479}, "minus_measured": {"volume": -0.22, "a": -0.065, "b": -0.02, "c": -0.082}, "volume_above_measured_percent": -1.6, "vCPU_hours": 2.6, "longest_run": "Our DFT code, r²SCAN0 relaxation (64 atoms, 4 k-points, 7 steps): 3.5 min on 16 vCPUs (Intel Xeon)"}, {"method": "r²SCANh", "program": "our DFT code", "values": {"volume": 13.85, "a": 12.946, "b": 6.507, "c": 10.521}, "minus_measured": {"volume": -0.06, "a": -0.017, "b": 0.004, "c": -0.04}, "volume_above_measured_percent": -0.4, "vCPU_hours": 2.4, "longest_run": "Our DFT code, r²SCANh relaxation (64 atoms, 4 k-points, 6 steps): 84 s on 16 vCPUs (AMD EPYC)"}]}, "without_a_value": [{"methods": ["vdW-DF2 in VASP"], "why": "It gave no result. The electrons did not reach self-consistency."}, {"methods": ["SCAN in VASP"], "why": "Our set-up doesn't run it."}, {"methods": ["OFR2 in VASP"], "why": "Our set-up doesn't run it."}]}